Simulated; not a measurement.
{"formula": "PtTe", "space_group": "R-3m", "property": "cell", "units": {"volume": "Å³ per atom", "a": "Å", "c": "Å"}, "notes": ["The measured volume is a single paper's, mostly at room temperature, and other papers' can differ from it by 1 or 2%.", "A calculated cell leaves out zero-point and thermal expansion, unless its method names them.", "The starting structure is a measured one from the Crystallography Open Database, with 4 atoms in the primitive cell.", "A method without structure_from relaxed the crystal itself. Its time sums all of its runs on this crystal, with any search of magnetic orders. A method with structure_from starts from that ground state, whose runs its time leaves out, and so does one with relaxed_again_from, which then relaxes the crystal by its own method. Runs on elements and free atoms, which many crystals share, are mostly left out too. Machines differ, so like runs' times can differ severalfold. K-points are counted before symmetry."], "measured": [{"quantity": "volume", "value": 22.65, "conditions": "at an unlisted temperature", "source": "Zeitschrift für Kristallographie 193, 217, 1990; COD 8104022"}, {"quantity": "a", "value": 3.963, "conditions": "at an unlisted temperature", "source": "Zeitschrift für Kristallographie 193, 217, 1990; COD 8104022"}, {"quantity": "c", "value": 19.98, "conditions": "at an unlisted temperature", "source": "Zeitschrift für Kristallographie 193, 217, 1990; COD 8104022"}], "calculated": {"the local density approximation": [{"method": "LDA", "program": "our DFT code", "values": {"volume": 22.01, "a": 3.935, "c": 19.691}, "minus_measured": {"volume": -0.64, "a": -0.028, "c": -0.289}, "volume_above_measured_percent": -2.8, "vCPU_hours": 0.076, "longest_run": "Our DFT code, LDA single point with band energies (4 atoms, 500 k-points, bands at 266 k-points): 10 s on 4 vCPUs (AMD EPYC)"}], "GGAs": [{"method": "AM05", "program": "VASP 6.6.1", "values": {"volume": 22.67, "a": 3.965, "c": 19.981}, "minus_measured": {"volume": 0.02, "a": 0.002, "c": 0.001}, "volume_above_measured_percent": 0.1}, {"method": "BLYP", "program": "our DFT code", "values": {"volume": 26.92, "a": 4.075, "c": 22.461}, "minus_measured": {"volume": 4.27, "a": 0.112, "c": 2.481}, "volume_above_measured_percent": 18.9, "vCPU_hours": 0.098, "longest_run": "Our DFT code, BLYP relaxation (4 atoms, 392 k-points, 7 steps): 11 s on 4 vCPUs (AMD EPYC)"}, {"method": "PBE", "program": "our DFT code", "values": {"volume": 23.93, "a": 4.016, "c": 20.561}, "minus_measured": {"volume": 1.28, "a": 0.053, "c": 0.581}, "volume_above_measured_percent": 5.7, "vCPU_hours": 0.097, "longest_run": "Our DFT code, PBE relaxation (4 atoms, 2,704 k-points, 7 steps): 14 s on 16 vCPUs (AMD EPYC)"}, {"method": "PBEsol", "program": "our DFT code", "values": {"volume": 22.48, "a": 3.964, "c": 19.828}, "minus_measured": {"volume": -0.17, "a": 0.001, "c": -0.152}, "volume_above_measured_percent": -0.7, "vCPU_hours": 0.074, "longest_run": "Our DFT code, PBEsol relaxation (4 atoms, 2,704 k-points, 6 steps): 9 s on 16 vCPUs (AMD EPYC)"}, {"method": "revPBE", "program": "our DFT code", "values": {"volume": 24.73, "a": 4.037, "c": 21.03}, "minus_measured": {"volume": 2.08, "a": 0.074, "c": 1.05}, "volume_above_measured_percent": 9.2, "vCPU_hours": 0.067, "longest_run": "Our DFT code, revPBE single point with band energies (4 atoms, 500 k-points, bands at 213 k-points): 8 s on 4 vCPUs (AMD EPYC)"}, {"method": "RPBE", "program": "our DFT code", "values": {"volume": 25.22, "a": 4.041, "c": 21.404}, "minus_measured": {"volume": 2.57, "a": 0.078, "c": 1.424}, "volume_above_measured_percent": 11.4, "vCPU_hours": 0.078, "longest_run": "Our DFT code, RPBE relaxation (4 atoms, 500 k-points, 8 steps): 9 s on 4 vCPUs (AMD EPYC)"}], "GGAs with dispersion forces": [{"method": "BEEF-vdW", "program": "VASP 6.6.1", "values": {"volume": 24.64, "a": 4.044, "c": 20.872}, "minus_measured": {"volume": 1.99, "a": 0.081, "c": 0.892}, "volume_above_measured_percent": 8.8}, {"method": "optB86b-vdW", "program": "VASP 6.6.1", "values": {"volume": 23.16, "a": 3.99, "c": 20.152}, "minus_measured": {"volume": 0.51, "a": 0.027, "c": 0.172}, "volume_above_measured_percent": 2.3}, {"method": "optB88-vdW", "program": "VASP 6.6.1", "values": {"volume": 23.85, "a": 4.011, "c": 20.546}, "minus_measured": {"volume": 1.2, "a": 0.048, "c": 0.566}, "volume_above_measured_percent": 5.3}, {"method": "PBE+D3", "program": "our DFT code", "values": {"volume": 22.35, "a": 3.972, "c": 19.628}, "minus_measured": {"volume": -0.3, "a": 0.009, "c": -0.352}, "volume_above_measured_percent": -1.3, "vCPU_hours": 0.11, "longest_run": "Our DFT code, PBE+D3 single point (8 atoms, 196 k-points, spin-polarised, light settings): 9 s on 4 vCPUs (AMD EPYC)"}, {"method": "rev-vdW-DF2", "program": "VASP 6.6.1", "values": {"volume": 23.23, "a": 3.992, "c": 20.193}, "minus_measured": {"volume": 0.58, "a": 0.029, "c": 0.213}, "volume_above_measured_percent": 2.6}, {"method": "revPBE+D3", "program": "our DFT code", "values": {"volume": 21.69, "a": 3.95, "c": 19.263}, "minus_measured": {"volume": -0.96, "a": -0.013, "c": -0.717}, "volume_above_measured_percent": -4.2, "vCPU_hours": 0.15, "longest_run": "Our DFT code, revPBE+D3 single point with band energies (4 atoms, 500 k-points, bands at 266 k-points): 16 s on 4 vCPUs (AMD EPYC)"}, {"method": "rVV10", "program": "VASP 6.6.1", "values": {"volume": 24.6, "a": 4.049, "c": 20.784}, "minus_measured": {"volume": 1.95, "a": 0.086, "c": 0.804}, "volume_above_measured_percent": 8.6}, {"method": "vdW-DF-cx", "program": "VASP 6.6.1", "values": {"volume": 22.68, "a": 3.973, "c": 19.905}, "minus_measured": {"volume": 0.03, "a": 0.01, "c": -0.075}, "volume_above_measured_percent": 0.1}, {"method": "vdW-DF2", "program": "VASP 6.6.1", "values": {"volume": 27.02, "a": 4.126, "c": 21.996}, "minus_measured": {"volume": 4.37, "a": 0.163, "c": 2.016}, "volume_above_measured_percent": 19.3}, {"method": "vdW-DF3-opt2", "program": "VASP 6.6.1", "values": {"volume": 23.11, "a": 3.988, "c": 20.134}, "minus_measured": {"volume": 0.46, "a": 0.025, "c": 0.154}, "volume_above_measured_percent": 2.1}], "meta-GGAs": [{"method": "LAK", "program": "VASP 6.6.1", "values": {"volume": 25.67, "a": 4.048, "c": 21.71}, "minus_measured": {"volume": 3.02, "a": 0.085, "c": 1.73}, "volume_above_measured_percent": 13.4}, {"method": "MS2", "program": "VASP 6.6.1", "values": {"volume": 22.44, "a": 3.956, "c": 19.865}, "minus_measured": {"volume": -0.21, "a": -0.007, "c": -0.115}, "volume_above_measured_percent": -0.9}, {"method": "OFR2", "program": "VASP 6.6.1", "values": {"volume": 22.86, "a": 3.954, "c": 20.267}, "minus_measured": {"volume": 0.21, "a": -0.009, "c": 0.287}, "volume_above_measured_percent": 0.9}, {"method": "revTPSS", "program": "VASP 6.6.1", "values": {"volume": 22.81, "a": 3.976, "c": 19.995}, "minus_measured": {"volume": 0.16, "a": 0.013, "c": 0.015}, "volume_above_measured_percent": 0.7}, {"method": "r²SCAN", "program": "our DFT code", "values": {"volume": 23.62, "a": 3.979, "c": 20.671}, "minus_measured": {"volume": 0.97, "a": 0.016, "c": 0.691}, "volume_above_measured_percent": 4.3, "vCPU_hours": 0.12, "longest_run": "Our DFT code, r²SCAN single point with density of states (4 atoms, 1,728 k-points): 15 s on 4 vCPUs (AMD EPYC)"}, {"method": "r²SCAN", "program": "VASP 6.6.1", "values": {"volume": 23.65, "a": 3.974, "c": 20.748}, "minus_measured": {"volume": 1.0, "a": 0.011, "c": 0.768}, "volume_above_measured_percent": 4.4}, {"method": "r²SCAN+D3", "program": "our DFT code", "values": {"volume": 22.78, "a": 3.962, "c": 20.11}, "minus_measured": {"volume": 0.13, "a": -0.001, "c": 0.13}, "volume_above_measured_percent": 0.6, "vCPU_hours": 0.083, "longest_run": "Our DFT code, r²SCAN+D3 relaxation (4 atoms, 2,704 k-points, 6 steps): 9 s on 16 vCPUs (AMD EPYC)"}, {"method": "r²SCAN+D4", "program": "our DFT code", "values": {"volume": 23.03, "a": 3.968, "c": 20.269}, "minus_measured": {"volume": 0.38, "a": 0.005, "c": 0.289}, "volume_above_measured_percent": 1.7, "vCPU_hours": 0.09, "longest_run": "Our DFT code, r²SCAN+D4 relaxation (4 atoms, 2,704 k-points, 5 steps): 36 s on 4 vCPUs (AMD EPYC)"}, {"method": "r²SCAN+rVV10", "program": "our DFT code", "values": {"volume": 22.92, "a": 3.964, "c": 20.212}, "minus_measured": {"volume": 0.27, "a": 0.001, "c": 0.232}, "volume_above_measured_percent": 1.2, "vCPU_hours": 0.097, "longest_run": "Our DFT code, r²SCAN+rVV10 relaxation (4 atoms, 2,704 k-points, 6 steps): 33 s on 4 vCPUs (Intel Xeon 6975P-C)"}, {"method": "SCAN", "program": "VASP 6.6.1", "values": {"volume": 22.96, "a": 3.933, "c": 20.569}, "minus_measured": {"volume": 0.31, "a": -0.03, "c": 0.589}, "volume_above_measured_percent": 1.4}], "hybrid functionals": [{"method": "B3LYP", "program": "our DFT code", "values": {"volume": 25.23, "a": 4.037, "c": 21.455}, "minus_measured": {"volume": 2.58, "a": 0.074, "c": 1.475}, "volume_above_measured_percent": 11.4, "vCPU_hours": 2.3, "longest_run": "Our DFT code, B3LYP relaxation (4 atoms, 256 k-points, 7 steps): 4.0 min on 16 vCPUs (Intel Xeon)"}, {"method": "HSE06+D3", "program": "our DFT code", "values": {"volume": 21.34, "a": 3.924, "c": 19.203}, "minus_measured": {"volume": -1.31, "a": -0.039, "c": -0.777}, "volume_above_measured_percent": -5.8, "vCPU_hours": 2.5, "longest_run": "Our DFT code, HSE06+D3 relaxation (4 atoms, 256 k-points, 8 steps): 5.0 min on 16 vCPUs (AMD EPYC)"}, {"method": "HSEsol", "program": "our DFT code", "values": {"volume": 22.19, "a": 3.946, "c": 19.745}, "minus_measured": {"volume": -0.46, "a": -0.017, "c": -0.235}, "volume_above_measured_percent": -2.0, "vCPU_hours": 1.6, "longest_run": "Our DFT code, HSEsol relaxation (4 atoms, 256 k-points, 8 steps): 2.4 min on 16 vCPUs (AMD EPYC)"}, {"method": "PBE0", "program": "our DFT code", "values": {"volume": 23.07, "a": 3.986, "c": 20.123}, "minus_measured": {"volume": 0.42, "a": 0.023, "c": 0.143}, "volume_above_measured_percent": 1.9, "vCPU_hours": 2.0, "longest_run": "Our DFT code, PBE0 relaxation (4 atoms, 256 k-points, 7 steps): 2.1 min on 16 vCPUs (AMD EPYC)"}, {"method": "r²SCAN0", "program": "our DFT code", "values": {"volume": 22.99, "a": 3.966, "c": 20.252}, "minus_measured": {"volume": 0.34, "a": 0.003, "c": 0.272}, "volume_above_measured_percent": 1.5, "vCPU_hours": 2.3, "longest_run": "Our DFT code, r²SCAN0 relaxation (4 atoms, 256 k-points, 8 steps): 3.0 min on 16 vCPUs (AMD EPYC)"}, {"method": "r²SCANh", "program": "our DFT code", "values": {"volume": 23.28, "a": 3.97, "c": 20.469}, "minus_measured": {"volume": 0.63, "a": 0.007, "c": 0.489}, "volume_above_measured_percent": 2.8, "vCPU_hours": 2.5, "longest_run": "Our DFT code, r²SCANh relaxation (4 atoms, 256 k-points, 5 steps): 4.5 min on 16 vCPUs (Intel Xeon)"}]}}